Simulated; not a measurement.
{"formula": "AgBr", "space_group": "Fm-3m", "property": "permittivity and refractive index", "units": {}, "notes": ["A static permittivity can change greatly with temperature where a phonon is soft.", "An index that is measured with visible or near-infrared light lies above its long-wavelength limit, and the more so the nearer the light is to the gap.", "The starting structure is a measured one from the Crystallography Open Database, with 2 atoms in the primitive cell.", "A method without structure_from relaxed the crystal itself. Its time sums all of its runs on this crystal, with any search of magnetic orders. A method with structure_from starts from that ground state, whose runs its time leaves out, and so does one with relaxed_again_from, which then relaxes the crystal by its own method. Runs on elements and free atoms, which many crystals share, are mostly left out too. Machines differ, so like runs' times can differ severalfold. K-points are counted before symmetry."], "caution": "Some of these results are doubtful; see the notes after them.", "measured": [{"quantity": "static permittivity", "value": 12.5, "conditions": "at room temperature", "source": "quoted by Young and Frederikse, Journal of Physical and Chemical Reference Data, 1973"}, {"quantity": "refractive index", "value": 2.253, "conditions": "for light of 589.3 nm", "source": "quoted by Nezamabadi et al., European Journal of Mineralogy, 2025"}], "calculated": {"the local density approximation": [{"method": "LDA", "program": "our DFT code", "structure_from": "LDA", "calculation": "the dielectric response", "qualified_as": {"refractive index": "of the electrons alone, at long wavelengths; not at the measured wavelength"}, "caution": "Some of these results are doubtful; see the notes after them.", "values": {"static permittivity": 13.0, "refractive index": 2.63}, "minus_measured": {"static permittivity": 0.5}, "vCPU_hours": 0.012, "longest_run": "Our DFT code, LDA DFPT Γ-point phonons, permittivity and Born charges with their ground state (2 atoms, 7×7×7 k-mesh, 8×8×8 k-mesh for the field's response in a reduced basis): 11 s on 4 vCPUs (Intel Xeon)"}], "GGAs": [{"method": "BLYP", "program": "our DFT code", "structure_from": "BLYP", "calculation": "the dielectric response", "qualified_as": {"refractive index": "of the electrons alone, at long wavelengths; not at the measured wavelength"}, "values": {"static permittivity": 26.1, "refractive index": 2.36}, "minus_measured": {"static permittivity": 13.6}, "vCPU_hours": 0.026, "longest_run": "Our DFT code, BLYP DFPT Γ-point phonons, permittivity and Born charges with their ground state (2 atoms, 7×7×7 k-mesh, 8×8×8 k-mesh for the field's response in a reduced basis): 14 s on 4 vCPUs (Intel Xeon)"}, {"method": "PBE", "program": "our DFT code", "structure_from": "PBE", "calculation": "the dielectric response", "qualified_as": {"refractive index": "of the electrons alone, at long wavelengths; not at the measured wavelength"}, "caution": "Some of these results are doubtful; see the notes after them.", "values": {"static permittivity": 17.2, "refractive index": 2.43}, "minus_measured": {"static permittivity": 4.7}, "vCPU_hours": 0.01, "longest_run": "Our DFT code, PBE DFPT Γ-point phonons, permittivity and Born charges with their ground state (2 atoms, 7×7×7 k-mesh, 8×8×8 k-mesh for the field's response in a reduced basis): 9 s on 4 vCPUs (Intel Xeon)"}, {"method": "PBEsol", "program": "our DFT code", "structure_from": "PBEsol", "calculation": "the dielectric response", "qualified_as": {"refractive index": "of the electrons alone, at long wavelengths; not at the measured wavelength"}, "caution": "Some of these results are doubtful; see the notes after them.", "values": {"static permittivity": 13.7, "refractive index": 2.56}, "minus_measured": {"static permittivity": 1.2}, "vCPU_hours": 0.011, "longest_run": "Our DFT code, PBEsol DFPT Γ-point phonons, permittivity and Born charges with their ground state (2 atoms, 7×7×7 k-mesh, 8×8×8 k-mesh for the field's response in a reduced basis): 10 s on 4 vCPUs (Intel Xeon)"}, {"method": "PBEsol, on the structure from r²SCAN, of the electrons alone, at long wavelengths", "program": "our DFT code", "structure_from": "r²SCAN", "calculation": "the electrons' response", "qualified_as": {"refractive index": "not at the measured wavelength"}, "values": {"refractive index": 2.51}, "vCPU_hours": 0.01, "longest_run": "Our DFT code, PBEsol DFPT permittivity and Born charges with their ground state (2 atoms, 6×6×6 k-mesh, 6×6×6 k-mesh for the field's response in a reduced basis): 8 s on 4 vCPUs (Intel Xeon)"}, {"method": "revPBE", "program": "our DFT code", "structure_from": "revPBE", "calculation": "the dielectric response", "qualified_as": {"refractive index": "of the electrons alone, at long wavelengths; not at the measured wavelength"}, "values": {"static permittivity": 24.3, "refractive index": 2.35}, "minus_measured": {"static permittivity": 11.8}, "vCPU_hours": 0.014, "longest_run": "Our DFT code, revPBE DFPT Γ-point phonons, permittivity and Born charges with their ground state (2 atoms, 7×7×7 k-mesh, 8×8×8 k-mesh for the field's response in a reduced basis): 13 s on 4 vCPUs (Intel Xeon)"}, {"method": "RPBE", "program": "our DFT code", "structure_from": "RPBE", "calculation": "the dielectric response", "qualified_as": {"refractive index": "of the electrons alone, at long wavelengths; not at the measured wavelength"}, "values": {"static permittivity": 30.6, "refractive index": 2.32}, "minus_measured": {"static permittivity": 18.1}, "vCPU_hours": 0.013, "longest_run": "Our DFT code, RPBE DFPT Γ-point phonons, permittivity and Born charges with their ground state (2 atoms, 7×7×7 k-mesh, 8×8×8 k-mesh for the field's response in a reduced basis): 12 s on 4 vCPUs (Intel Xeon)"}], "GGAs with dispersion forces": [{"method": "PBE+D3", "program": "our DFT code", "structure_from": "PBE+D3", "calculation": "the dielectric response", "qualified_as": {"refractive index": "of the electrons alone, at long wavelengths; not at the measured wavelength"}, "caution": "Some of these results are doubtful; see the notes after them.", "values": {"static permittivity": 13.0, "refractive index": 2.48}, "minus_measured": {"static permittivity": 0.5}, "vCPU_hours": 0.01, "longest_run": "Our DFT code, PBE+D3 DFPT Γ-point phonons, permittivity and Born charges with their ground state (2 atoms, 7×7×7 k-mesh, 8×8×8 k-mesh for the field's response in a reduced basis): 9 s on 4 vCPUs (Intel Xeon)"}, {"method": "revPBE+D3", "program": "our DFT code", "structure_from": "revPBE+D3", "calculation": "the dielectric response", "qualified_as": {"refractive index": "of the electrons alone, at long wavelengths; not at the measured wavelength"}, "values": {"static permittivity": 11.9, "refractive index": 2.45}, "minus_measured": {"static permittivity": -0.6}, "vCPU_hours": 0.012, "longest_run": "Our DFT code, revPBE+D3 DFPT Γ-point phonons, permittivity and Born charges with their ground state (2 atoms, 7×7×7 k-mesh, 8×8×8 k-mesh for the field's response in a reduced basis): 11 s on 4 vCPUs (Intel Xeon)"}], "meta-GGAs": [{"method": "r²SCAN", "program": "our DFT code", "structure_from": "r²SCAN", "calculation": "the dielectric response", "qualified_as": {"refractive index": "of the electrons alone, at long wavelengths; not at the measured wavelength"}, "values": {"static permittivity": 12.4, "refractive index": 2.29}, "minus_measured": {"static permittivity": -0.1}, "vCPU_hours": 0.031, "longest_run": "Our DFT code, r²SCAN DFPT Γ-point phonons, permittivity and Born charges with their ground state (2 atoms, 6×6×6 k-mesh, 6×6×6 k-mesh for the field's response in a reduced basis): 28 s on 4 vCPUs (Intel Xeon)"}, {"method": "r²SCAN", "program": "VASP 6.6.1", "structure_from": "r²SCAN", "calculation": "the dielectric response", "qualified_as": {"refractive index": "of the electrons alone, at long wavelengths; not at the measured wavelength"}, "notes": ["VASP calculated the response to a field from finite fields, and the vibrations at Γ from displacements in r²SCAN, for the crystal as our DFT code relaxed it."], "values": {"static permittivity": 12.2, "refractive index": 2.28}, "minus_measured": {"static permittivity": -0.3}}, {"method": "r²SCAN with independent particles and r²SCAN's gap, at 589 nm", "program": "our DFT code", "structure_from": "r²SCAN", "calculation": "an absorption spectrum", "values": {"refractive index": 2.45}, "minus_measured": {"refractive index": 0.2}, "vCPU_hours": 0.0078, "longest_run": "Our DFT code, r²SCAN single point with independent-particle optics (2 atoms, 7×7×7 k-mesh, 10 empty bands): 5 s on 4 vCPUs (Intel Xeon)", "time_is_shared_with": ["r²SCAN with independent particles and r²SCAN's gap, at long wavelengths"]}, {"method": "r²SCAN with independent particles and r²SCAN's gap, at long wavelengths", "program": "our DFT code", "structure_from": "r²SCAN", "calculation": "an absorption spectrum", "qualified_as": {"refractive index": "not at the measured wavelength"}, "values": {"refractive index": 2.31}, "vCPU_hours": 0.0078, "longest_run": "Our DFT code, r²SCAN single point with independent-particle optics (2 atoms, 7×7×7 k-mesh, 10 empty bands): 5 s on 4 vCPUs (Intel Xeon)", "time_is_shared_with": ["r²SCAN with independent particles and r²SCAN's gap, at 589 nm"]}, {"method": "r²SCAN+D3", "program": "our DFT code", "structure_from": "r²SCAN+D3", "calculation": "the dielectric response", "qualified_as": {"refractive index": "of the electrons alone, at long wavelengths; not at the measured wavelength"}, "caution": "Some of these results are doubtful; see the notes after them.", "values": {"static permittivity": 11.3, "refractive index": 2.3}, "minus_measured": {"static permittivity": -1.2}, "vCPU_hours": 0.024, "longest_run": "Our DFT code, r²SCAN+D3 DFPT Γ-point phonons, permittivity and Born charges with their ground state (2 atoms, 6×6×6 k-mesh, 6×6×6 k-mesh for the field's response in a reduced basis): 22 s on 4 vCPUs (Intel Xeon)"}, {"method": "r²SCAN+D4", "program": "our DFT code", "structure_from": "r²SCAN+D4", "calculation": "the dielectric response", "values": {"static permittivity": 11.6}, "minus_measured": {"static permittivity": -0.9}, "vCPU_hours": 0.02, "longest_run": "Our DFT code, r²SCAN DFPT permittivity and Born charges with their ground state (2 atoms, 6×6×6 k-mesh, 6×6×6 k-mesh for the field's response in a reduced basis): 15 s on 4 vCPUs (Intel Xeon)", "time_is_shared_with": ["r²SCAN, of the electrons alone, at long wavelengths"]}, {"method": "r²SCAN+rVV10", "program": "our DFT code", "structure_from": "r²SCAN+rVV10", "calculation": "the dielectric response", "values": {"static permittivity": 11.2}, "minus_measured": {"static permittivity": -1.3}, "vCPU_hours": 0.031, "longest_run": "Our DFT code, r²SCAN DFPT permittivity and Born charges with their ground state (2 atoms, 6×6×6 k-mesh, 6×6×6 k-mesh for the field's response in a reduced basis): 16 s on 4 vCPUs (Intel Xeon)", "time_is_shared_with": ["r²SCAN, of the electrons alone, at long wavelengths"]}, {"method": "r²SCAN, of the electrons alone, at long wavelengths", "program": "our DFT code", "structure_from": "r²SCAN+rVV10", "calculation": "the dielectric response", "qualified_as": {"refractive index": "not at the measured wavelength"}, "values": {"refractive index": 2.31}, "vCPU_hours": 0.031, "longest_run": "Our DFT code, r²SCAN DFPT permittivity and Born charges with their ground state (2 atoms, 6×6×6 k-mesh, 6×6×6 k-mesh for the field's response in a reduced basis): 16 s on 4 vCPUs (Intel Xeon)", "time_is_shared_with": ["r²SCAN+rVV10"]}, {"method": "r²SCAN, of the electrons alone, at long wavelengths", "program": "our DFT code", "structure_from": "r²SCAN+D4", "calculation": "the dielectric response", "qualified_as": {"refractive index": "not at the measured wavelength"}, "values": {"refractive index": 2.3}, "vCPU_hours": 0.02, "longest_run": "Our DFT code, r²SCAN DFPT permittivity and Born charges with their ground state (2 atoms, 6×6×6 k-mesh, 6×6×6 k-mesh for the field's response in a reduced basis): 15 s on 4 vCPUs (Intel Xeon)", "time_is_shared_with": ["r²SCAN+D4"]}, {"method": "r²SCAN, on the structure from r²SCAN, of the electrons alone, at long wavelengths", "program": "our DFT code", "structure_from": "r²SCAN", "calculation": "the electrons' response", "qualified_as": {"refractive index": "not at the measured wavelength"}, "values": {"refractive index": 2.29}, "vCPU_hours": 0.017, "longest_run": "Our DFT code, r²SCAN DFPT permittivity and Born charges with their ground state (2 atoms, 6×6×6 k-mesh, 6×6×6 k-mesh for the field's response in a reduced basis): 14 s on 4 vCPUs (Intel Xeon)"}], "hybrid functionals": [{"method": "B3LYP", "program": "our DFT code", "structure_from": "B3LYP", "calculation": "the dielectric response", "qualified_as": {"refractive index": "of the electrons alone, at long wavelengths; not at the measured wavelength"}, "values": {"static permittivity": 22.4, "refractive index": 2.15}, "minus_measured": {"static permittivity": 9.9}, "vCPU_hours": 0.62, "longest_run": "Our DFT code, B3LYP DFPT Γ-point phonons with their ground state (2 atoms, 7×7×7 k-mesh): 89 s on 16 vCPUs (Intel Xeon)"}, {"method": "HSE06", "program": "our DFT code", "structure_from": "HSE06", "calculation": "the dielectric response", "qualified_as": {"refractive index": "of the electrons alone, at long wavelengths; not at the measured wavelength"}, "values": {"static permittivity": 16.1, "refractive index": 2.19}, "minus_measured": {"static permittivity": 3.6}, "vCPU_hours": 0.23, "longest_run": "Our DFT code, HSE06 DFPT Γ-point phonons with their ground state (2 atoms, 6×6×6 k-mesh): 33 s on 16 vCPUs (Intel Xeon)"}, {"method": "HSE06+D3", "program": "our DFT code", "structure_from": "HSE06+D3", "calculation": "the dielectric response", "qualified_as": {"refractive index": "of the electrons alone, at long wavelengths; not at the measured wavelength"}, "values": {"static permittivity": 11.4, "refractive index": 2.24}, "minus_measured": {"static permittivity": -1.1}, "vCPU_hours": 0.27, "longest_run": "Our DFT code, HSE06+D3 DFPT Γ-point phonons with their ground state (2 atoms, 6×6×6 k-mesh): 39 s on 16 vCPUs (Intel Xeon)"}, {"method": "HSE06, on the structure from r²SCAN, of the electrons alone, at long wavelengths", "program": "our DFT code", "structure_from": "r²SCAN", "calculation": "the electrons' response", "qualified_as": {"refractive index": "not at the measured wavelength"}, "values": {"refractive index": 2.21}, "vCPU_hours": 0.098, "longest_run": "Our DFT code, HSE06 DFPT permittivity and Born charges with their ground state (2 atoms, 4×4×4 k-mesh, 4×4×4 k-mesh for the field's response in a reduced basis, 3×3×3 k-mesh for the exact exchange in that response): 15 s on 16 vCPUs (Intel Xeon)"}, {"method": "HSEsol", "program": "our DFT code", "structure_from": "HSEsol", "calculation": "the dielectric response", "qualified_as": {"refractive index": "of the electrons alone, at long wavelengths; not at the measured wavelength"}, "values": {"static permittivity": 13.0, "refractive index": 2.27}, "minus_measured": {"static permittivity": 0.5}, "vCPU_hours": 0.24, "longest_run": "Our DFT code, HSEsol DFPT Γ-point phonons with their ground state (2 atoms, 6×6×6 k-mesh): 33 s on 16 vCPUs (Intel Xeon)"}, {"method": "PBE0", "program": "our DFT code", "structure_from": "PBE0", "calculation": "the dielectric response", "qualified_as": {"refractive index": "of the electrons alone, at long wavelengths; not at the measured wavelength"}, "values": {"static permittivity": 15.4, "refractive index": 2.18}, "minus_measured": {"static permittivity": 2.9}, "vCPU_hours": 0.14, "longest_run": "Our DFT code, PBE0 DFPT Γ-point phonons with their ground state (2 atoms, 6×6×6 k-mesh): 15 s on 16 vCPUs (Intel Xeon)"}, {"method": "r²SCAN with independent particles and HSE06's gap, at 589 nm", "program": "our DFT code", "structure_from": "r²SCAN", "calculation": "an absorption spectrum", "values": {"refractive index": 2.34}, "minus_measured": {"refractive index": 0.09}, "vCPU_hours": 0.034, "longest_run": "Our DFT code, HSE06 single point with band energies (2 atoms, 7×7×7 k-mesh, bands at 2 k-points): 6 s on 16 vCPUs (Intel Xeon)", "time_is_shared_with": ["r²SCAN with independent particles and HSE06's gap, at long wavelengths"]}, {"method": "r²SCAN with independent particles and HSE06's gap, at long wavelengths", "program": "our DFT code", "structure_from": "r²SCAN", "calculation": "an absorption spectrum", "qualified_as": {"refractive index": "not at the measured wavelength"}, "values": {"refractive index": 2.24}, "vCPU_hours": 0.034, "longest_run": "Our DFT code, HSE06 single point with band energies (2 atoms, 7×7×7 k-mesh, bands at 2 k-points): 6 s on 16 vCPUs (Intel Xeon)", "time_is_shared_with": ["r²SCAN with independent particles and HSE06's gap, at 589 nm"]}, {"method": "r²SCAN0", "program": "our DFT code", "structure_from": "r²SCAN0", "calculation": "the dielectric response", "qualified_as": {"refractive index": "of the electrons alone, at long wavelengths; not at the measured wavelength"}, "values": {"static permittivity": 12.3, "refractive index": 2.12}, "minus_measured": {"static permittivity": -0.2}, "vCPU_hours": 0.2, "longest_run": "Our DFT code, r²SCAN0 DFPT Γ-point phonons with their ground state (2 atoms, 6×6×6 k-mesh): 19 s on 16 vCPUs (Intel Xeon)"}, {"method": "r²SCANh", "program": "our DFT code", "structure_from": "r²SCANh", "calculation": "the dielectric response", "qualified_as": {"refractive index": "of the electrons alone, at long wavelengths; not at the measured wavelength"}, "values": {"static permittivity": 12.3, "refractive index": 2.2}, "minus_measured": {"static permittivity": -0.2}, "vCPU_hours": 0.18, "longest_run": "Our DFT code, r²SCANh DFPT Γ-point phonons with their ground state (2 atoms, 6×6×6 k-mesh): 18 s on 16 vCPUs (Intel Xeon)"}], "GW and the Bethe–Salpeter equation": [{"method": "r²SCAN with independent particles and G₀W₀'s gap, at 589 nm", "program": "our DFT code", "structure_from": "r²SCAN", "calculation": "an absorption spectrum", "notes": ["A shift to G₀W₀'s gap, with no excitons to draw the absorption back down, tends to make the index and its dispersion too low, most where the gap is wide."], "values": {"refractive index": 2.28}, "minus_measured": {"refractive index": 0.03}, "vCPU_hours": 0.41, "longest_run": "Our DFT code, G₀W₀@r²SCAN quasiparticle energies with their ground state (2 atoms, 2×2×2 k-mesh, 1,634 bands, 600 eV screening cutoff): 2.5 min on 4 vCPUs (Intel Xeon)", "time_is_shared_with": ["r²SCAN with independent particles and G₀W₀'s gap, at long wavelengths"]}, {"method": "r²SCAN with independent particles and G₀W₀'s gap, at long wavelengths", "program": "our DFT code", "structure_from": "r²SCAN", "calculation": "an absorption spectrum", "qualified_as": {"refractive index": "not at the measured wavelength"}, "notes": ["A shift to G₀W₀'s gap, with no excitons to draw the absorption back down, tends to make the index and its dispersion too low, most where the gap is wide."], "values": {"refractive index": 2.2}, "vCPU_hours": 0.41, "longest_run": "Our DFT code, G₀W₀@r²SCAN quasiparticle energies with their ground state (2 atoms, 2×2×2 k-mesh, 1,634 bands, 600 eV screening cutoff): 2.5 min on 4 vCPUs (Intel Xeon)", "time_is_shared_with": ["r²SCAN with independent particles and G₀W₀'s gap, at 589 nm"]}]}, "notes_on_the_results": {"notes_on_several_methods": [{"methods": ["LDA", "PBE", "PBEsol", "PBE+D3", "r²SCAN in our DFT code, on the structure from r²SCAN", "r²SCAN+D3"], "note": "The k-mesh may be coarse for the vibrations. It wasn't refined further, since a small error in their forces would change the static permittivity by under 4%."}]}}